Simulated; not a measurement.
{"formula": "Na2SrGeS4", "space_group": "R3c", "property": "cell", "units": {"volume": "Å³ per atom", "a": "Å", "c": "Å"}, "notes": ["The measured volume is a single paper's, mostly at room temperature, and other papers' can differ from it by 1 or 2%.", "A calculated cell leaves out zero-point and thermal expansion, unless its method names them.", "The starting structure is a measured one from the Crystallography Open Database, with 48 atoms in the primitive cell.", "A method without structure_from relaxed the crystal itself. Its time sums all of its runs on this crystal, with any search of magnetic orders. A method with structure_from starts from that ground state, whose runs its time leaves out, and so does one with relaxed_again_from, which then relaxes the crystal by its own method. Runs on elements and free atoms, which many crystals share, are mostly left out too. Machines differ, so like runs' times can differ severalfold. K-points are counted before symmetry."], "measured": [{"quantity": "volume", "value": 23.15, "conditions": "at an unlisted temperature", "source": "Wu et al., Chemical Science, 2019; COD 1550650"}, {"quantity": "a", "value": 23.543, "conditions": "at an unlisted temperature", "source": "Wu et al., Chemical Science, 2019; COD 1550650"}, {"quantity": "c", "value": 6.946, "conditions": "at an unlisted temperature", "source": "Wu et al., Chemical Science, 2019; COD 1550650"}], "calculated": {"the local density approximation": [{"method": "LDA", "program": "our DFT code", "values": {"volume": 21.76, "a": 23.058, "c": 6.805}, "minus_measured": {"volume": -1.39, "a": -0.485, "c": -0.141}, "volume_above_measured_percent": -6.0, "vCPU_hours": 1.1, "longest_run": "Our DFT code, LDA single point (48 atoms, 8 k-points, spin-polarised): 1.8 min on 4 vCPUs (Intel Xeon)"}], "GGAs": [{"method": "AM05", "program": "VASP 6.6.1", "values": {"volume": 23.49, "a": 23.717, "c": 6.944}, "minus_measured": {"volume": 0.34, "a": 0.174, "c": -0.002}, "volume_above_measured_percent": 1.5}, {"method": "BLYP", "program": "our DFT code", "values": {"volume": 25.43, "a": 24.334, "c": 7.142}, "minus_measured": {"volume": 2.28, "a": 0.791, "c": 0.196}, "volume_above_measured_percent": 9.8, "vCPU_hours": 1.3, "longest_run": "Our DFT code, BLYP single point (48 atoms, 54 k-points): 83 s on 16 vCPUs (Intel Xeon)"}, {"method": "PBE", "program": "VASP 6.6.1", "values": {"volume": 24.1, "a": 23.9, "c": 7.017}, "minus_measured": {"volume": 0.95, "a": 0.357, "c": 0.071}, "volume_above_measured_percent": 4.1}, {"method": "PBE", "program": "our DFT code", "values": {"volume": 24.09, "a": 23.902, "c": 7.011}, "minus_measured": {"volume": 0.94, "a": 0.359, "c": 0.065}, "volume_above_measured_percent": 4.0, "vCPU_hours": 1.1, "longest_run": "Our DFT code, PBE single point (48 atoms, 8 k-points, spin-polarised): 1.9 min on 4 vCPUs (Intel Xeon)"}, {"method": "PBEsol", "program": "our DFT code", "values": {"volume": 22.88, "a": 23.479, "c": 6.9}, "minus_measured": {"volume": -0.27, "a": -0.064, "c": -0.046}, "volume_above_measured_percent": -1.2, "vCPU_hours": 0.95, "longest_run": "Our DFT code, PBEsol single point (48 atoms, 8 k-points, spin-polarised): 56 s on 4 vCPUs (AMD EPYC)"}, {"method": "PBEsol", "program": "VASP 6.6.1", "values": {"volume": 22.9, "a": 23.487, "c": 6.903}, "minus_measured": {"volume": -0.25, "a": -0.056, "c": -0.043}, "volume_above_measured_percent": -1.1}, {"method": "revPBE", "program": "our DFT code", "values": {"volume": 25.21, "a": 24.293, "c": 7.103}, "minus_measured": {"volume": 2.06, "a": 0.75, "c": 0.157}, "volume_above_measured_percent": 8.9, "vCPU_hours": 1.3, "longest_run": "Our DFT code, revPBE single point (48 atoms, 8 k-points, spin-polarised): 1.9 min on 4 vCPUs (Intel Xeon)"}, {"method": "RPBE", "program": "our DFT code", "values": {"volume": 25.47, "a": 24.378, "c": 7.128}, "minus_measured": {"volume": 2.32, "a": 0.835, "c": 0.182}, "volume_above_measured_percent": 10.0, "vCPU_hours": 1.3, "longest_run": "Our DFT code, RPBE single point with band energies (48 atoms, 8 k-points, bands at 26 k-points): 98 s on 16 vCPUs (Intel Xeon)"}], "GGAs with dispersion forces": [{"method": "BEEF-vdW", "program": "VASP 6.6.1", "values": {"volume": 24.14, "a": 23.893, "c": 7.03}, "minus_measured": {"volume": 0.99, "a": 0.35, "c": 0.084}, "volume_above_measured_percent": 4.2}, {"method": "optB86b-vdW", "program": "VASP 6.6.1", "values": {"volume": 23.06, "a": 23.519, "c": 6.933}, "minus_measured": {"volume": -0.09, "a": -0.024, "c": -0.013}, "volume_above_measured_percent": -0.4}, {"method": "optB88-vdW", "program": "VASP 6.6.1", "values": {"volume": 23.26, "a": 23.575, "c": 6.958}, "minus_measured": {"volume": 0.11, "a": 0.032, "c": 0.012}, "volume_above_measured_percent": 0.4}, {"method": "PBE+D3", "program": "our DFT code", "values": {"volume": 22.61, "a": 23.344, "c": 6.898}, "minus_measured": {"volume": -0.54, "a": -0.199, "c": -0.048}, "volume_above_measured_percent": -2.4, "vCPU_hours": 1.2, "longest_run": "Our DFT code, PBE+D3 single point (48 atoms, 8 k-points, spin-polarised): 1.9 min on 4 vCPUs (Intel Xeon)"}, {"method": "rev-vdW-DF2", "program": "VASP 6.6.1", "values": {"volume": 23.17, "a": 23.559, "c": 6.941}, "minus_measured": {"volume": 0.02, "a": 0.016, "c": -0.005}, "volume_above_measured_percent": 0.1}, {"method": "revPBE+D3", "program": "our DFT code", "values": {"volume": 22.26, "a": 23.198, "c": 6.879}, "minus_measured": {"volume": -0.89, "a": -0.345, "c": -0.067}, "volume_above_measured_percent": -3.8, "vCPU_hours": 0.85, "longest_run": "Our DFT code, revPBE+D3 single point (48 atoms, 8 k-points, spin-polarised): 62 s on 4 vCPUs (AMD EPYC)"}, {"method": "rVV10", "program": "VASP 6.6.1", "values": {"volume": 23.53, "a": 23.657, "c": 6.991}, "minus_measured": {"volume": 0.38, "a": 0.114, "c": 0.045}, "volume_above_measured_percent": 1.6}, {"method": "vdW-DF-cx", "program": "VASP 6.6.1", "values": {"volume": 23.08, "a": 23.54, "c": 6.926}, "minus_measured": {"volume": -0.07, "a": -0.003, "c": -0.02}, "volume_above_measured_percent": -0.3}, {"method": "vdW-DF2", "program": "VASP 6.6.1", "values": {"volume": 24.87, "a": 24.105, "c": 7.117}, "minus_measured": {"volume": 1.72, "a": 0.562, "c": 0.171}, "volume_above_measured_percent": 7.4}, {"method": "vdW-DF3-opt2", "program": "VASP 6.6.1", "values": {"volume": 22.93, "a": 23.465, "c": 6.924}, "minus_measured": {"volume": -0.22, "a": -0.078, "c": -0.022}, "volume_above_measured_percent": -1.0}], "meta-GGAs": [{"method": "LAK", "program": "VASP 6.6.1", "values": {"volume": 23.6, "a": 23.706, "c": 6.983}, "minus_measured": {"volume": 0.45, "a": 0.163, "c": 0.037}, "volume_above_measured_percent": 1.9}, {"method": "MS2", "program": "VASP 6.6.1", "values": {"volume": 23.22, "a": 23.603, "c": 6.93}, "minus_measured": {"volume": 0.07, "a": 0.06, "c": -0.016}, "volume_above_measured_percent": 0.3}, {"method": "OFR2", "program": "VASP 6.6.1", "values": {"volume": 22.68, "a": 23.4, "c": 6.888}, "minus_measured": {"volume": -0.47, "a": -0.143, "c": -0.058}, "volume_above_measured_percent": -2.0}, {"method": "revTPSS", "program": "VASP 6.6.1", "values": {"volume": 23.57, "a": 23.728, "c": 6.961}, "minus_measured": {"volume": 0.42, "a": 0.185, "c": 0.015}, "volume_above_measured_percent": 1.8}, {"method": "r²SCAN", "program": "our DFT code", "values": {"volume": 23.42, "a": 23.673, "c": 6.948}, "minus_measured": {"volume": 0.27, "a": 0.13, "c": 0.002}, "volume_above_measured_percent": 1.1, "vCPU_hours": 1.8, "longest_run": "Our DFT code, r²SCAN single point with band energies (48 atoms, 8 k-points, bands at 26 k-points): 3.0 min on 16 vCPUs (Intel Xeon)"}, {"method": "r²SCAN", "program": "VASP 6.6.1", "values": {"volume": 23.34, "a": 23.646, "c": 6.942}, "minus_measured": {"volume": 0.19, "a": 0.103, "c": -0.004}, "volume_above_measured_percent": 0.8}, {"method": "r²SCAN", "program": "ABINIT 10.8.3", "values": {"volume": 23.49, "a": 23.698, "c": 6.956}, "minus_measured": {"volume": 0.34, "a": 0.155, "c": 0.01}, "volume_above_measured_percent": 1.5}, {"method": "r²SCAN+D3", "program": "our DFT code", "values": {"volume": 22.76, "a": 23.423, "c": 6.899}, "minus_measured": {"volume": -0.39, "a": -0.12, "c": -0.047}, "volume_above_measured_percent": -1.7, "vCPU_hours": 2.3, "longest_run": "Our DFT code, r²SCAN+D3 single point (48 atoms, 8 k-points, spin-polarised): 1.8 min on 16 vCPUs (Intel Xeon)"}, {"method": "r²SCAN+D4", "program": "our DFT code", "values": {"volume": 23.07, "a": 23.54, "c": 6.921}, "minus_measured": {"volume": -0.08, "a": -0.003, "c": -0.025}, "volume_above_measured_percent": -0.4, "vCPU_hours": 2.0, "longest_run": "Our DFT code, r²SCAN+D4 single point with band energies (48 atoms, 8 k-points, bands at 26 k-points): 2.8 min on 16 vCPUs (Intel Xeon)"}, {"method": "r²SCAN+rVV10", "program": "our DFT code", "values": {"volume": 22.92, "a": 23.481, "c": 6.912}, "minus_measured": {"volume": -0.23, "a": -0.062, "c": -0.034}, "volume_above_measured_percent": -1.0, "vCPU_hours": 1.4, "longest_run": "Our DFT code, r²SCAN+rVV10 single point with band energies (48 atoms, 8 k-points, bands at 26 k-points): 96 s on 16 vCPUs (Intel Xeon)"}, {"method": "r²SCAN-L", "program": "VASP 6.6.1", "values": {"volume": 23.12, "a": 23.558, "c": 6.926}, "minus_measured": {"volume": -0.03, "a": 0.015, "c": -0.02}, "volume_above_measured_percent": -0.2}, {"method": "SCAN", "program": "VASP 6.6.1", "values": {"volume": 23.01, "a": 23.522, "c": 6.915}, "minus_measured": {"volume": -0.14, "a": -0.021, "c": -0.031}, "volume_above_measured_percent": -0.6}], "hybrid functionals": [{"method": "B3LYP", "program": "our DFT code", "values": {"volume": 24.68, "a": 24.099, "c": 7.065}, "minus_measured": {"volume": 1.53, "a": 0.556, "c": 0.119}, "volume_above_measured_percent": 6.6, "vCPU_hours": 3.1, "longest_run": "Our DFT code, r²SCAN single point with band energies (48 atoms, 8 k-points, bands at 26 k-points): 1.7 min on 16 vCPUs (Intel Xeon)"}, {"method": "HSE06", "program": "our DFT code", "values": {"volume": 23.65, "a": 23.763, "c": 6.964}, "minus_measured": {"volume": 0.5, "a": 0.22, "c": 0.018}, "volume_above_measured_percent": 2.1, "vCPU_hours": 3.2, "longest_run": "Our DFT code, r²SCAN single point (48 atoms, 54 k-points): 1.7 min on 16 vCPUs (Intel Xeon)"}, {"method": "HSE06", "program": "VASP 6.6.1", "values": {"volume": 23.66, "a": 23.77, "c": 6.962}, "minus_measured": {"volume": 0.51, "a": 0.227, "c": 0.016}, "volume_above_measured_percent": 2.2}, {"method": "HSE06+D3", "program": "our DFT code", "values": {"volume": 21.9, "a": 23.086, "c": 6.833}, "minus_measured": {"volume": -1.25, "a": -0.457, "c": -0.113}, "volume_above_measured_percent": -5.4, "vCPU_hours": 3.5, "longest_run": "Our DFT code, r²SCAN+rVV10 single point with band energies (48 atoms, 8 k-points, bands at 20 k-points): 1.9 min on 16 vCPUs (Intel Xeon)"}, {"method": "HSEsol", "program": "our DFT code", "values": {"volume": 22.81, "a": 23.464, "c": 6.89}, "minus_measured": {"volume": -0.34, "a": -0.079, "c": -0.056}, "volume_above_measured_percent": -1.5, "vCPU_hours": 6.7, "longest_run": "Our DFT code, HSEsol relaxation (48 atoms, 4 k-points, 5 steps): 6.8 min on 32 vCPUs (AMD EPYC)"}, {"method": "PBE0", "program": "our DFT code", "values": {"volume": 23.6, "a": 23.743, "c": 6.961}, "minus_measured": {"volume": 0.45, "a": 0.2, "c": 0.015}, "volume_above_measured_percent": 1.9, "vCPU_hours": 2.9, "longest_run": "Our DFT code, PBE0 relaxation (48 atoms, 4 k-points, 5 steps): 81 s on 32 vCPUs (AMD EPYC)"}, {"method": "r²SCAN0", "program": "our DFT code", "values": {"volume": 23.23, "a": 23.62, "c": 6.924}, "minus_measured": {"volume": 0.08, "a": 0.077, "c": -0.022}, "volume_above_measured_percent": 0.3, "vCPU_hours": 2.9, "longest_run": "Our DFT code, r²SCAN0 relaxation (48 atoms, 4 k-points, 4 steps): 76 s on 32 vCPUs (AMD EPYC)"}, {"method": "r²SCANh", "program": "our DFT code", "values": {"volume": 23.34, "a": 23.652, "c": 6.938}, "minus_measured": {"volume": 0.19, "a": 0.109, "c": -0.008}, "volume_above_measured_percent": 0.8, "vCPU_hours": 2.5, "longest_run": "Our DFT code, r²SCAN single point (48 atoms, 54 k-points): 69 s on 16 vCPUs (Intel Xeon)"}]}}